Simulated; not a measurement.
{"formula": "CdCO3", "space_group": "R-3c", "property": "cell", "units": {"volume": "Å³ per atom", "a": "Å", "c": "Å"}, "notes": ["The measured volume is a single paper's, mostly at room temperature, and other papers' can differ from it by 1 or 2%.", "A calculated cell leaves out zero-point and thermal expansion, unless its method names them.", "The starting structure is a measured one from the Crystallography Open Database, with 10 atoms in the primitive cell.", "A method without structure_from relaxed the crystal itself. Its time sums all of its runs on this crystal, with any search of magnetic orders. A method with structure_from starts from that ground state, whose runs its time leaves out, and so does one with relaxed_again_from, which then relaxes the crystal by its own method. Runs on elements and free atoms, which many crystals share, are mostly left out too. Machines differ, so like runs' times can differ severalfold. K-points are counted before symmetry."], "measured": [{"quantity": "volume", "value": 11.39, "conditions": "at an unlisted temperature", "source": "American Mineralogist 46, 1283, 1961; COD 9000100"}, {"quantity": "a", "value": 4.92, "conditions": "at an unlisted temperature", "source": "American Mineralogist 46, 1283, 1961; COD 9000100"}, {"quantity": "c", "value": 16.298, "conditions": "at an unlisted temperature", "source": "American Mineralogist 46, 1283, 1961; COD 9000100"}], "calculated": {"learned potentials": [{"method": "MACE-MPA-0 (a learned potential that was trained on PBE), at its own relaxed structure and not DFT's", "program": "UPET 0.3.1; MACE 0.3.16; ASE 3.30", "calculation": "a look by learned potentials", "values": {"volume": 11.98}, "minus_measured": {"volume": 0.59}, "vCPU_hours": 0.29, "longest_run": "The learned potentials MACE-MPA-0, PET-MAD, PET-OMat and PET-OMATPES, relaxation in each (8 atoms): 48 s on 4 vCPUs (AMD EPYC)", "time_is_shared_with": ["PET-MAD", "PET-OMATPES", "PET-OMat"]}, {"method": "PET-MAD (a learned potential that was trained on r²SCAN), at its own relaxed structure and not DFT's", "program": "UPET 0.3.1; MACE 0.3.16; ASE 3.30", "calculation": "a look by learned potentials", "values": {"volume": 11.49}, "minus_measured": {"volume": 0.1}, "vCPU_hours": 0.29, "longest_run": "The learned potentials MACE-MPA-0, PET-MAD, PET-OMat and PET-OMATPES, relaxation in each (8 atoms): 48 s on 4 vCPUs (AMD EPYC)", "time_is_shared_with": ["PET-OMATPES", "PET-OMat", "MACE-MPA-0"]}, {"method": "PET-OMat (a learned potential that was trained on PBE), at its own relaxed structure and not DFT's", "program": "UPET 0.3.1; MACE 0.3.16; ASE 3.30", "calculation": "a look by learned potentials", "values": {"volume": 12.07}, "minus_measured": {"volume": 0.68}, "vCPU_hours": 0.29, "longest_run": "The learned potentials MACE-MPA-0, PET-MAD, PET-OMat and PET-OMATPES, relaxation in each (8 atoms): 48 s on 4 vCPUs (AMD EPYC)", "time_is_shared_with": ["PET-MAD", "PET-OMATPES", "MACE-MPA-0"]}, {"method": "PET-OMATPES (a learned potential that was trained on r²SCAN), at its own relaxed structure and not DFT's", "program": "UPET 0.3.1; MACE 0.3.16; ASE 3.30", "calculation": "a look by learned potentials", "values": {"volume": 11.54}, "minus_measured": {"volume": 0.15}, "vCPU_hours": 0.29, "longest_run": "The learned potentials MACE-MPA-0, PET-MAD, PET-OMat and PET-OMATPES, relaxation in each (8 atoms): 48 s on 4 vCPUs (AMD EPYC)", "time_is_shared_with": ["PET-MAD", "PET-OMat", "MACE-MPA-0"]}], "the local density approximation": [{"method": "LDA", "program": "our DFT code", "values": {"volume": 10.91, "a": 4.9, "c": 15.74}, "minus_measured": {"volume": -0.48, "a": -0.02, "c": -0.558}, "volume_above_measured_percent": -4.2, "vCPU_hours": 0.031, "longest_run": "Our DFT code, LDA relaxation (10 atoms, 108 k-points, 5 steps): 10 s on 4 vCPUs (AMD EPYC)"}], "GGAs": [{"method": "AM05", "program": "VASP 6.6.1", "values": {"volume": 11.56, "a": 4.948, "c": 16.358}, "minus_measured": {"volume": 0.17, "a": 0.028, "c": 0.06}, "volume_above_measured_percent": 1.5}, {"method": "BLYP", "program": "our DFT code", "values": {"volume": 12.38, "a": 5.041, "c": 16.883}, "minus_measured": {"volume": 0.99, "a": 0.121, "c": 0.585}, "volume_above_measured_percent": 8.7, "vCPU_hours": 0.034, "longest_run": "Our DFT code, BLYP relaxation (10 atoms, 108 k-points, 7 steps): 12 s on 4 vCPUs (AMD EPYC)"}, {"method": "PBE", "program": "VASP 6.6.1", "values": {"volume": 11.98, "a": 4.996, "c": 16.634}, "minus_measured": {"volume": 0.59, "a": 0.076, "c": 0.336}, "volume_above_measured_percent": 5.2}, {"method": "PBE", "program": "our DFT code", "values": {"volume": 12.0, "a": 4.998, "c": 16.635}, "minus_measured": {"volume": 0.61, "a": 0.078, "c": 0.337}, "volume_above_measured_percent": 5.3, "vCPU_hours": 0.034, "longest_run": "Our DFT code, PBE relaxation (10 atoms, 108 k-points, 5 steps): 10 s on 4 vCPUs (AMD EPYC)"}, {"method": "PBEsol", "program": "our DFT code", "values": {"volume": 11.41, "a": 4.942, "c": 16.185}, "minus_measured": {"volume": 0.02, "a": 0.022, "c": -0.113}, "volume_above_measured_percent": 0.2, "vCPU_hours": 0.028, "longest_run": "Our DFT code, PBEsol relaxation (10 atoms, 108 k-points, 4 steps): 8 s on 4 vCPUs (AMD EPYC)"}, {"method": "PBEsol", "program": "VASP 6.6.1", "values": {"volume": 11.41, "a": 4.941, "c": 16.193}, "minus_measured": {"volume": 0.02, "a": 0.021, "c": -0.105}, "volume_above_measured_percent": 0.2}, {"method": "revPBE", "program": "our DFT code", "values": {"volume": 12.43, "a": 5.034, "c": 16.988}, "minus_measured": {"volume": 1.04, "a": 0.114, "c": 0.69}, "volume_above_measured_percent": 9.1, "vCPU_hours": 0.038, "longest_run": "Our DFT code, revPBE relaxation (10 atoms, 108 k-points, 7 steps): 12 s on 4 vCPUs (AMD EPYC)"}, {"method": "RPBE", "program": "our DFT code", "values": {"volume": 12.58, "a": 5.048, "c": 17.098}, "minus_measured": {"volume": 1.19, "a": 0.128, "c": 0.8}, "volume_above_measured_percent": 10.4, "vCPU_hours": 0.034, "longest_run": "Our DFT code, RPBE relaxation (10 atoms, 108 k-points, 7 steps): 10 s on 4 vCPUs (AMD EPYC)"}, {"method": "PBEsol, at 300 K with vibrations, on the crystal relaxed again in that", "program": "Our DFT code; the learned potential PET-OMAD; the learned potential PET-MAD; the learned potential PET-OMat", "relaxed_again_from": "r²SCAN", "calculation": "quasi-harmonic phonons", "notes": ["Learned potentials only chose its wavevectors and screened its stability."], "values": {"volume": 11.56}, "details": {"volume": "and 11.41 without them"}, "minus_measured": {"volume": 0.17}, "vCPU_hours": 1.7, "longest_run": "Our DFT code, PBEsol single point (20 atoms, 80 k-points): 23 s on 4 vCPUs (AMD EPYC)"}], "GGAs with dispersion forces": [{"method": "BEEF-vdW", "program": "VASP 6.6.1", "values": {"volume": 12.19, "a": 5.018, "c": 16.774}, "minus_measured": {"volume": 0.8, "a": 0.098, "c": 0.476}, "volume_above_measured_percent": 7.1}, {"method": "optB86b-vdW", "program": "VASP 6.6.1", "values": {"volume": 11.56, "a": 4.974, "c": 16.186}, "minus_measured": {"volume": 0.17, "a": 0.054, "c": -0.112}, "volume_above_measured_percent": 1.5}, {"method": "optB88-vdW", "program": "VASP 6.6.1", "values": {"volume": 11.66, "a": 4.988, "c": 16.24}, "minus_measured": {"volume": 0.27, "a": 0.068, "c": -0.058}, "volume_above_measured_percent": 2.4}, {"method": "PBE+D3", "program": "our DFT code", "values": {"volume": 11.73, "a": 4.989, "c": 16.325}, "minus_measured": {"volume": 0.34, "a": 0.069, "c": 0.027}, "volume_above_measured_percent": 3.0, "vCPU_hours": 0.028, "longest_run": "Our DFT code, PBE+D3 single point (10 atoms, 108 k-points, spin-polarised): 6 s on 4 vCPUs (AMD EPYC)"}, {"method": "rev-vdW-DF2", "program": "VASP 6.6.1", "values": {"volume": 11.6, "a": 4.978, "c": 16.221}, "minus_measured": {"volume": 0.21, "a": 0.058, "c": -0.077}, "volume_above_measured_percent": 1.9}, {"method": "revPBE+D3", "program": "our DFT code", "values": {"volume": 11.83, "a": 5.013, "c": 16.309}, "minus_measured": {"volume": 0.44, "a": 0.093, "c": 0.011}, "volume_above_measured_percent": 3.9, "vCPU_hours": 0.033, "longest_run": "Our DFT code, revPBE+D3 relaxation (10 atoms, 108 k-points, 5 steps): 7 s on 4 vCPUs (AMD EPYC)"}, {"method": "rVV10", "program": "VASP 6.6.1", "values": {"volume": 11.83, "a": 5.013, "c": 16.308}, "minus_measured": {"volume": 0.44, "a": 0.093, "c": 0.01}, "volume_above_measured_percent": 3.9}, {"method": "vdW-DF-cx", "program": "VASP 6.6.1", "values": {"volume": 11.46, "a": 4.961, "c": 16.135}, "minus_measured": {"volume": 0.07, "a": 0.041, "c": -0.163}, "volume_above_measured_percent": 0.7}, {"method": "vdW-DF2", "program": "VASP 6.6.1", "values": {"volume": 12.38, "a": 5.067, "c": 16.705}, "minus_measured": {"volume": 0.99, "a": 0.147, "c": 0.407}, "volume_above_measured_percent": 8.7}, {"method": "vdW-DF3-opt2", "program": "VASP 6.6.1", "values": {"volume": 11.52, "a": 4.971, "c": 16.148}, "minus_measured": {"volume": 0.13, "a": 0.051, "c": -0.15}, "volume_above_measured_percent": 1.1}], "meta-GGAs": [{"method": "LAK", "program": "VASP 6.6.1", "values": {"volume": 11.78, "a": 4.981, "c": 16.447}, "minus_measured": {"volume": 0.39, "a": 0.061, "c": 0.149}, "volume_above_measured_percent": 3.4}, {"method": "MS2", "program": "VASP 6.6.1", "values": {"volume": 11.51, "a": 4.937, "c": 16.357}, "minus_measured": {"volume": 0.12, "a": 0.017, "c": 0.059}, "volume_above_measured_percent": 1.0}, {"method": "revTPSS", "program": "VASP 6.6.1", "values": {"volume": 11.68, "a": 4.965, "c": 16.41}, "minus_measured": {"volume": 0.29, "a": 0.045, "c": 0.112}, "volume_above_measured_percent": 2.5}, {"method": "r²SCAN", "program": "our DFT code", "values": {"volume": 11.5, "a": 4.944, "c": 16.293}, "minus_measured": {"volume": 0.11, "a": 0.024, "c": -0.005}, "volume_above_measured_percent": 0.9, "vCPU_hours": 0.052, "longest_run": "Our DFT code, r²SCAN relaxation (10 atoms, 108 k-points, 5 steps): 13 s on 4 vCPUs (AMD EPYC)"}, {"method": "r²SCAN", "program": "VASP 6.6.1", "values": {"volume": 11.49, "a": 4.942, "c": 16.292}, "minus_measured": {"volume": 0.1, "a": 0.022, "c": -0.006}, "volume_above_measured_percent": 0.9}, {"method": "r²SCAN", "program": "ABINIT 10.8.3", "values": {"volume": 11.51, "a": 4.944, "c": 16.31}, "minus_measured": {"volume": 0.12, "a": 0.024, "c": 0.012}, "volume_above_measured_percent": 1.1}, {"method": "r²SCAN+D3", "program": "our DFT code", "values": {"volume": 11.4, "a": 4.941, "c": 16.173}, "minus_measured": {"volume": 0.01, "a": 0.021, "c": -0.125}, "volume_above_measured_percent": 0.1, "vCPU_hours": 0.047, "longest_run": "Our DFT code, r²SCAN+D3 single point (10 atoms, 108 k-points, spin-polarised): 11 s on 4 vCPUs (AMD EPYC)"}, {"method": "r²SCAN+D4", "program": "our DFT code", "values": {"volume": 11.39, "a": 4.936, "c": 16.19}, "minus_measured": {"volume": 0.0, "a": 0.016, "c": -0.108}, "volume_above_measured_percent": 0.0, "vCPU_hours": 0.046, "longest_run": "Our DFT code, r²SCAN+D4 single point (10 atoms, 108 k-points, spin-polarised): 11 s on 4 vCPUs (AMD EPYC)"}, {"method": "r²SCAN+rVV10", "program": "our DFT code", "values": {"volume": 11.33, "a": 4.936, "c": 16.11}, "minus_measured": {"volume": -0.06, "a": 0.016, "c": -0.188}, "volume_above_measured_percent": -0.5, "vCPU_hours": 0.088, "longest_run": "Our DFT code, r²SCAN+rVV10 single point (10 atoms, 108 k-points, spin-polarised): 24 s on 4 vCPUs (AMD EPYC)"}, {"method": "SCAN", "program": "VASP 6.6.1", "values": {"volume": 11.41, "a": 4.934, "c": 16.237}, "minus_measured": {"volume": 0.02, "a": 0.014, "c": -0.061}, "volume_above_measured_percent": 0.2}, {"method": "r²SCAN, at 300 K with vibrations", "program": "Our DFT code; the learned potential PET-OMAD; the learned potential PET-MAD; the learned potential PET-OMat", "structure_from": "r²SCAN", "calculation": "quasi-harmonic phonons", "notes": ["Learned potentials only chose its wavevectors and screened its stability."], "values": {"volume": 11.64}, "details": {"volume": "and 11.50 without them"}, "minus_measured": {"volume": 0.25}, "vCPU_hours": 3.6, "longest_run": "Our DFT code, r²SCAN single point (40 atoms, 36 k-points): 44 s on 16 vCPUs (Intel Xeon)"}], "hybrid functionals": [{"method": "B3LYP", "program": "our DFT code", "values": {"volume": 11.93, "a": 4.979, "c": 16.665}, "minus_measured": {"volume": 0.54, "a": 0.059, "c": 0.367}, "volume_above_measured_percent": 4.7, "vCPU_hours": 0.19, "longest_run": "Our DFT code, B3LYP relaxation (10 atoms, 25 k-points, 4 steps): 21 s on 16 vCPUs (AMD EPYC)"}, {"method": "HSE06", "program": "our DFT code", "values": {"volume": 11.62, "a": 4.94, "c": 16.501}, "minus_measured": {"volume": 0.23, "a": 0.02, "c": 0.203}, "volume_above_measured_percent": 2.1, "vCPU_hours": 0.29, "longest_run": "Our DFT code, HSE06 relaxation (10 atoms, 25 k-points, 4 steps): 41 s on 16 vCPUs (AMD EPYC)"}, {"method": "HSE06", "program": "VASP 6.6.1", "values": {"volume": 11.63, "a": 4.938, "c": 16.524}, "minus_measured": {"volume": 0.24, "a": 0.018, "c": 0.226}, "volume_above_measured_percent": 2.1}, {"method": "HSE06+D3", "program": "our DFT code", "values": {"volume": 11.4, "a": 4.932, "c": 16.231}, "minus_measured": {"volume": 0.01, "a": 0.012, "c": -0.067}, "volume_above_measured_percent": 0.1, "vCPU_hours": 0.21, "longest_run": "Our DFT code, r²SCAN+rVV10 single point (10 atoms, 108 k-points, spin-polarised): 24 s on 4 vCPUs (AMD EPYC)"}, {"method": "HSEsol", "program": "our DFT code", "values": {"volume": 11.21, "a": 4.901, "c": 16.173}, "minus_measured": {"volume": -0.18, "a": -0.019, "c": -0.125}, "volume_above_measured_percent": -1.5, "vCPU_hours": 0.16, "longest_run": "Our DFT code, HSEsol relaxation (10 atoms, 25 k-points, 4 steps): 16 s on 16 vCPUs (AMD EPYC)"}, {"method": "PBE0", "program": "our DFT code", "values": {"volume": 11.6, "a": 4.938, "c": 16.481}, "minus_measured": {"volume": 0.21, "a": 0.018, "c": 0.183}, "volume_above_measured_percent": 1.9, "vCPU_hours": 0.18, "longest_run": "Our DFT code, PBE0 relaxation (10 atoms, 25 k-points, 4 steps): 19 s on 16 vCPUs (AMD EPYC)"}, {"method": "r²SCAN0", "program": "our DFT code", "values": {"volume": 11.33, "a": 4.91, "c": 16.274}, "minus_measured": {"volume": -0.06, "a": -0.01, "c": -0.024}, "volume_above_measured_percent": -0.6, "vCPU_hours": 0.17, "longest_run": "Our DFT code, r²SCAN0 relaxation (10 atoms, 25 k-points, 4 steps): 18 s on 16 vCPUs (AMD EPYC)"}, {"method": "r²SCANh", "program": "our DFT code", "values": {"volume": 11.42, "a": 4.929, "c": 16.287}, "minus_measured": {"volume": 0.03, "a": 0.009, "c": -0.011}, "volume_above_measured_percent": 0.3, "vCPU_hours": 0.17, "longest_run": "Our DFT code, r²SCANh relaxation (10 atoms, 25 k-points, 4 steps): 19 s on 16 vCPUs (AMD EPYC)"}], "quantum Monte Carlo and coupled clusters": [{"method": "AFQMC", "program": "Our DFT code; VASP 6.6.1", "structure_from": "r²SCAN", "calculation": "AFQMC on the volume", "qualified_as": {"volume": "in a supercell of 10 atoms, carried to the infinite crystal by the RPA"}, "uncertainty_of_the_calculation": {"volume": 0.13}, "notes": ["Our DFT code calculated the energy by auxiliary-field quantum Monte Carlo (AFQMC) at 10.40, 11.50 and 12.70 Å³ per atom, in a supercell of 10 atoms at one k-point, with a basis made from PBEsol's orbitals. VASP carried it to the infinite crystal by the random-phase approximation (RPA) on Hartree–Fock orbitals. The cell's shape changes as it does under a slight pressure in r²SCAN. At each volume, r²SCAN relaxed the atoms."], "values": {"volume": 11.35}, "minus_measured": {"volume": -0.04}}]}, "without_a_value": [{"methods": ["r²SCAN-L in VASP"], "why": "Our set-up doesn't run it."}, {"methods": ["OFR2 in VASP"], "why": "Our set-up doesn't run it."}]}